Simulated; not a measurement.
{"formula": "BaCoF4", "space_group": "Cmc2_1", "property": "cell", "units": {"volume": "Å³ per atom", "a": "Å", "b": "Å", "c": "Å"}, "notes": ["The measured volume is a single paper's, mostly at room temperature, and other papers' can differ from it by 1 or 2%.", "A calculated cell leaves out zero-point and thermal expansion, unless its method names them.", "The starting structure is a measured one from the Crystallography Open Database, with 12 atoms in the primitive cell.", "The ground states with a U are in r²SCAN+U (U = 2.3 eV on Co) and PBE+U (U = 3.32 eV on Co).", "Each ground state has the lowest of a few collinear magnetic orders, which needn't be the real crystal's.", "A method without structure_from relaxed the crystal itself. Its time sums all of its runs on this crystal, with any search of magnetic orders. A method with structure_from starts from that ground state, whose runs its time leaves out, and so does one with relaxed_again_from, which then relaxes the crystal by its own method. Runs on elements and free atoms, which many crystals share, are mostly left out too. Machines differ, so like runs' times can differ severalfold. K-points are counted before symmetry."], "measured": [{"quantity": "volume", "value": 15.11, "conditions": "at an unlisted temperature", "source": "Kim et al., Journal of the American Chemical Society, 2010; COD 4103704"}, {"quantity": "a", "value": 4.217, "conditions": "at an unlisted temperature", "source": "Kim et al., Journal of the American Chemical Society, 2010; COD 4103704"}, {"quantity": "b", "value": 14.657, "conditions": "at an unlisted temperature", "source": "Kim et al., Journal of the American Chemical Society, 2010; COD 4103704"}, {"quantity": "c", "value": 5.866, "conditions": "at an unlisted temperature", "source": "Kim et al., Journal of the American Chemical Society, 2010; COD 4103704"}], "calculated": {"the local density approximation": [{"method": "LDA", "program": "dft", "notes": ["The ground state's runs didn't search the filling of the open d or f shell, so a state of lower energy, perhaps with a gap, may have been missed."], "values": {"volume": 13.59, "a": 4.142, "b": 14.037, "c": 5.61}, "minus_measured": {"volume": -1.52, "a": -0.075, "b": -0.62, "c": -0.256}, "volume_above_measured_percent": -10.0, "magnetic_order": "antiferromagnetic", "vCPU_hours": 2.9, "longest_run": "LDA single point with band energies (24 atoms, 288 k-points, bands at 435 k-points, spin-polarised): 2.1 min on 16 vCPUs (AMD EPYC)"}], "GGAs": [{"method": "BLYP", "program": "dft", "values": {"volume": 16.1, "a": 4.255, "b": 15.116, "c": 6.009}, "minus_measured": {"volume": 0.99, "a": 0.038, "b": 0.459, "c": 0.143}, "volume_above_measured_percent": 6.6, "magnetic_order": "antiferromagnetic", "vCPU_hours": 1.7, "longest_run": "BLYP single point with band energies (24 atoms, 96 k-points, bands at 112 k-points, spin-polarised): 78 s on 16 vCPUs (AMD EPYC)"}, {"method": "PBE", "program": "dft", "values": {"volume": 15.53, "a": 4.224, "b": 14.899, "c": 5.924}, "minus_measured": {"volume": 0.42, "a": 0.007, "b": 0.242, "c": 0.058}, "volume_above_measured_percent": 2.8, "magnetic_order": "antiferromagnetic", "vCPU_hours": 1.2, "longest_run": "PBE single point with band energies (24 atoms, 120 k-points, bands at 114 k-points, spin-polarised): 91 s on 16 vCPUs (AMD EPYC)"}, {"method": "PBEsol", "program": "dft", "values": {"volume": 14.59, "a": 4.16, "b": 14.517, "c": 5.797}, "minus_measured": {"volume": -0.52, "a": -0.057, "b": -0.14, "c": -0.069}, "volume_above_measured_percent": -3.4, "magnetic_order": "antiferromagnetic", "vCPU_hours": 1.9, "longest_run": "PBEsol single point with band energies (24 atoms, 144 k-points, bands at 246 k-points, spin-polarised): 2.4 min on 16 vCPUs (Intel Xeon)"}, {"method": "revPBE", "program": "dft", "values": {"volume": 16.3, "a": 4.263, "b": 15.26, "c": 6.011}, "minus_measured": {"volume": 1.19, "a": 0.046, "b": 0.603, "c": 0.145}, "volume_above_measured_percent": 7.9, "magnetic_order": "antiferromagnetic", "vCPU_hours": 1.2, "longest_run": "revPBE single point with band energies (24 atoms, 100 k-points, bands at 113 k-points, spin-polarised): 63 s on 16 vCPUs (AMD EPYC)"}, {"method": "RPBE", "program": "dft", "values": {"volume": 16.53, "a": 4.281, "b": 15.354, "c": 6.037}, "minus_measured": {"volume": 1.42, "a": 0.064, "b": 0.697, "c": 0.171}, "volume_above_measured_percent": 9.4, "magnetic_order": "antiferromagnetic", "vCPU_hours": 1.2, "longest_run": "RPBE single point with band energies (24 atoms, 100 k-points, bands at 111 k-points, spin-polarised): 62 s on 16 vCPUs (AMD EPYC)"}], "GGAs with dispersion forces": [{"method": "PBE+D3", "program": "dft", "values": {"volume": 15.16, "a": 4.216, "b": 14.695, "c": 5.871}, "minus_measured": {"volume": 0.05, "a": -0.001, "b": 0.038, "c": 0.005}, "volume_above_measured_percent": 0.3, "magnetic_order": "antiferromagnetic", "vCPU_hours": 1.2, "longest_run": "PBE+D3 single point with band energies (24 atoms, 120 k-points, bands at 137 k-points, spin-polarised): 53 s on 16 vCPUs (AMD EPYC)"}, {"method": "revPBE+D3", "program": "dft", "values": {"volume": 15.56, "a": 4.243, "b": 14.86, "c": 5.924}, "minus_measured": {"volume": 0.45, "a": 0.026, "b": 0.203, "c": 0.058}, "volume_above_measured_percent": 3.0, "magnetic_order": "antiferromagnetic", "vCPU_hours": 1.7, "longest_run": "revPBE+D3 single point with band energies (24 atoms, 120 k-points, bands at 114 k-points, spin-polarised): 3.0 min on 16 vCPUs (AMD EPYC)"}], "meta-GGAs": [{"method": "r²SCAN", "program": "dft", "values": {"volume": 14.83, "a": 4.202, "b": 14.491, "c": 5.845}, "minus_measured": {"volume": -0.28, "a": -0.015, "b": -0.166, "c": -0.021}, "volume_above_measured_percent": -1.8, "magnetic_order": "antiferromagnetic", "vCPU_hours": 1.0, "longest_run": "r²SCAN single point with band energies (24 atoms, 120 k-points, bands at 30 k-points, spin-polarised): 58 s on 16 vCPUs (Intel Xeon)"}, {"method": "r²SCAN+D3", "program": "dft", "values": {"volume": 14.65, "a": 4.198, "b": 14.399, "c": 5.817}, "minus_measured": {"volume": -0.46, "a": -0.019, "b": -0.258, "c": -0.049}, "volume_above_measured_percent": -3.0, "magnetic_order": "antiferromagnetic", "vCPU_hours": 0.94, "longest_run": "r²SCAN+D3 single point with band energies (24 atoms, 120 k-points, bands at 30 k-points, spin-polarised): 47 s on 16 vCPUs (AMD EPYC)"}, {"method": "r²SCAN+D4", "program": "dft", "values": {"volume": 14.71, "a": 4.199, "b": 14.43, "c": 5.826}, "minus_measured": {"volume": -0.4, "a": -0.018, "b": -0.227, "c": -0.04}, "volume_above_measured_percent": -2.6, "magnetic_order": "antiferromagnetic", "vCPU_hours": 1.6, "longest_run": "r²SCAN+D4 single point with band energies (24 atoms, 120 k-points, bands at 85 k-points, spin-polarised): 2.6 min on 16 vCPUs (AMD EPYC)"}, {"method": "r²SCAN+rVV10", "program": "dft", "values": {"volume": 14.49, "a": 4.201, "b": 14.301, "c": 5.789}, "minus_measured": {"volume": -0.62, "a": -0.016, "b": -0.356, "c": -0.077}, "volume_above_measured_percent": -4.1, "magnetic_order": "antiferromagnetic", "vCPU_hours": 1.5, "longest_run": "r²SCAN+rVV10 single point with band energies (24 atoms, 120 k-points, bands at 85 k-points, spin-polarised): 2.4 min on 16 vCPUs (AMD EPYC)"}], "functionals with a Hubbard U": [{"method": "PBE+U", "program": "dft", "values": {"volume": 15.72}, "minus_measured": {"volume": 0.61}, "volume_above_measured_percent": 4.1, "magnetic_order": "antiferromagnetic", "vCPU_hours": 2.9, "longest_run": "PBE+U relaxation (24 atoms, 120 k-points, spin-polarised, 5 steps): 4.7 min on 16 vCPUs (Intel Xeon)"}, {"method": "r²SCAN+U", "program": "dft", "values": {"volume": 14.94}, "minus_measured": {"volume": -0.17}, "volume_above_measured_percent": -1.1, "magnetic_order": "antiferromagnetic", "vCPU_hours": 4.3, "longest_run": "r²SCAN+U search for the lowest filling of the orbitals (12 atoms, 36 k-points, spin-polarised, light settings): 10 min on 4 vCPUs (Intel Xeon)"}], "hybrid functionals": [{"method": "B3LYP", "program": "dft", "values": {"volume": 15.68, "a": 4.211, "b": 14.962, "c": 5.973}, "minus_measured": {"volume": 0.57, "a": -0.006, "b": 0.305, "c": 0.107}, "volume_above_measured_percent": 3.8, "magnetic_order": "antiferromagnetic", "vCPU_hours": 12, "longest_run": "B3LYP relaxation (12 atoms, 48 k-points, spin-polarised, 8 steps): 20 min on 16 vCPUs (AMD EPYC)"}, {"method": "HSE06", "program": "dft", "values": {"volume": 15.26, "a": 4.182, "b": 14.809, "c": 5.913}, "minus_measured": {"volume": 0.15, "a": -0.035, "b": 0.152, "c": 0.047}, "volume_above_measured_percent": 1.0, "magnetic_order": "antiferromagnetic", "vCPU_hours": 16, "longest_run": "HSE06 relaxation (12 atoms, 48 k-points, spin-polarised, 8 steps): 29 min on 16 vCPUs (AMD EPYC)"}, {"method": "HSE06+D3", "program": "dft", "values": {"volume": 14.79, "a": 4.167, "b": 14.556, "c": 5.853}, "minus_measured": {"volume": -0.32, "a": -0.05, "b": -0.101, "c": -0.013}, "volume_above_measured_percent": -2.1, "magnetic_order": "antiferromagnetic", "vCPU_hours": 14, "longest_run": "HSE06+D3 relaxation (12 atoms, 48 k-points, spin-polarised, 8 steps): 17 min on 16 vCPUs (AMD EPYC)"}, {"method": "HSEsol", "program": "dft", "values": {"volume": 14.58, "a": 4.135, "b": 14.525, "c": 5.827}, "minus_measured": {"volume": -0.53, "a": -0.082, "b": -0.132, "c": -0.039}, "volume_above_measured_percent": -3.5, "magnetic_order": "antiferromagnetic", "vCPU_hours": 30, "longest_run": "HSEsol relaxation (24 atoms, 24 k-points, spin-polarised, 7 steps): 48 min on 16 vCPUs (AMD EPYC)"}, {"method": "PBE0", "program": "dft", "values": {"volume": 15.23, "a": 4.181, "b": 14.794, "c": 5.91}, "minus_measured": {"volume": 0.12, "a": -0.036, "b": 0.137, "c": 0.044}, "volume_above_measured_percent": 0.8, "magnetic_order": "antiferromagnetic", "vCPU_hours": 15, "longest_run": "PBE0 relaxation (12 atoms, 48 k-points, spin-polarised, 8 steps): 26 min on 16 vCPUs (Intel Xeon)"}, {"method": "r²SCAN0", "program": "dft", "values": {"volume": 14.77, "a": 4.172, "b": 14.519, "c": 5.854}, "minus_measured": {"volume": -0.34, "a": -0.045, "b": -0.138, "c": -0.012}, "volume_above_measured_percent": -2.2, "magnetic_order": "antiferromagnetic", "vCPU_hours": 12, "longest_run": "r²SCAN0 relaxation (12 atoms, 48 k-points, spin-polarised, 6 steps): 17 min on 16 vCPUs (AMD EPYC)"}, {"method": "r²SCANh", "program": "dft", "values": {"volume": 14.81, "a": 4.189, "b": 14.507, "c": 5.848}, "minus_measured": {"volume": -0.3, "a": -0.028, "b": -0.15, "c": -0.018}, "volume_above_measured_percent": -2.0, "magnetic_order": "antiferromagnetic", "vCPU_hours": 12, "longest_run": "r²SCANh relaxation (12 atoms, 48 k-points, spin-polarised, 5 steps): 11 min on 16 vCPUs (AMD EPYC)"}]}}